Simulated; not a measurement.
{"formula": "PdGa", "space_group": "P2_13", "property": "formation and cohesive energy", "units": {"formation energy": "eV per atom", "cohesive energy": "eV per atom"}, "notes": ["A measured enthalpy of formation is usually for about 298 K, and from the elements in their standard states. It includes zero-point motion and the heat that the compound and its elements take up from 0 K, which a calculated formation energy leaves out.", "The measured volume is a single paper's, mostly at room temperature, and other papers' can differ from it by 1 or 2%.", "The starting structure is a measured one from the Crystallography Open Database, with 8 atoms in the primitive cell.", "A method without structure_from relaxed the crystal itself. Its time sums all of its runs on this crystal, with any search of magnetic orders. A method with structure_from starts from that ground state, whose runs its time leaves out, and so does one with relaxed_again_from, which then relaxes the crystal by its own method. Runs on elements and free atoms, which many crystals share, are mostly left out too. Machines differ, so like runs' times can differ severalfold. K-points are counted before symmetry."], "measured": [{"quantity": "enthalpy of formation", "value": -0.742, "conditions": "give or take 0.024, by high-temperature direct synthesis calorimetry, taken here to be of the form with space group P2_13", "source": "Meschel and Kleppa, Thermochimica Acta, 1997"}, {"quantity": "cohesive energy", "value": 4.11, "conditions": "as an enthalpy, which we made from the first enthalpy of formation above and the elements' measured enthalpies of atomisation at 298 K", "source": "for the elements, Li, A Compendium of Geochemistry, 2000, Table I-2, mostly from the NBS tables of 1982; McBride et al., NASA Glenn Coefficients for Calculating Thermodynamic Properties of Individual Species, 2002", "remark": "Vibrations, and the free atoms' spin–orbit coupling, usually put such a value below the cohesive energy that is calculated without them, most of all with light or with heavy elements."}], "calculated": {"learned potentials": [{"method": "MACE-MPA-0 (a learned potential that was trained on PBE), at its own relaxed structure and not DFT's", "program": "UPET 0.3.1; MACE 0.3.16; ASE 3.30", "values": {"formation energy": -0.674}, "minus_measured": {"formation energy": 0.068}, "vCPU_hours": 0.39, "longest_run": "The learned potentials MACE-MPA-0, PET-MAD, PET-OMat and PET-OMATPES, relaxation in each (26 atoms): 39 s on 4 vCPUs (AMD EPYC)", "time_is_shared_with": ["PET-MAD", "PET-OMATPES", "PET-OMat"]}, {"method": "PET-MAD (a learned potential that was trained on r²SCAN), at its own relaxed structure and not DFT's", "program": "UPET 0.3.1; MACE 0.3.16; ASE 3.30", "values": {"formation energy": -0.674}, "minus_measured": {"formation energy": 0.068}, "vCPU_hours": 0.39, "longest_run": "The learned potentials MACE-MPA-0, PET-MAD, PET-OMat and PET-OMATPES, relaxation in each (26 atoms): 39 s on 4 vCPUs (AMD EPYC)", "time_is_shared_with": ["PET-OMATPES", "PET-OMat", "MACE-MPA-0"]}, {"method": "PET-OMat (a learned potential that was trained on PBE), at its own relaxed structure and not DFT's", "program": "UPET 0.3.1; MACE 0.3.16; ASE 3.30", "values": {"formation energy": -0.656}, "minus_measured": {"formation energy": 0.086}, "vCPU_hours": 0.39, "longest_run": "The learned potentials MACE-MPA-0, PET-MAD, PET-OMat and PET-OMATPES, relaxation in each (26 atoms): 39 s on 4 vCPUs (AMD EPYC)", "time_is_shared_with": ["PET-MAD", "PET-OMATPES", "MACE-MPA-0"]}, {"method": "PET-OMATPES (a learned potential that was trained on r²SCAN), at its own relaxed structure and not DFT's", "program": "UPET 0.3.1; MACE 0.3.16; ASE 3.30", "values": {"formation energy": -0.661}, "minus_measured": {"formation energy": 0.081}, "vCPU_hours": 0.39, "longest_run": "The learned potentials MACE-MPA-0, PET-MAD, PET-OMat and PET-OMATPES, relaxation in each (26 atoms): 39 s on 4 vCPUs (AMD EPYC)", "time_is_shared_with": ["PET-MAD", "PET-OMat", "MACE-MPA-0"]}], "the local density approximation": [{"method": "LDA", "program": "our DFT code", "notes": ["Its PAW files were made for PBE, and in tests two programs' LDA formation energies typically differed by 0.01 eV per atom, and by 0.02 in oxides."], "values": {"formation energy": -0.703}, "minus_measured": {"formation energy": 0.039}, "volume_above_measured_percent": -3.8, "vCPU_hours": 0.12, "longest_run": "Our DFT code, LDA relaxation (8 atoms, 432 k-points, 5 steps): 71 s on 4 vCPUs (Intel Xeon)"}], "GGAs": [{"method": "AM05", "program": "VASP 6.6.1", "values": {"formation energy": -0.716}, "minus_measured": {"formation energy": 0.026}, "volume_above_measured_percent": -1.5}, {"method": "BLYP", "program": "our DFT code", "notes": ["Its formation energy is from fcc Pd (space group Fm-3m, ferromagnetic in BLYP, unlike the real metal) and α-Ga (space group Cmce)."], "values": {"formation energy": -0.515}, "minus_measured": {"formation energy": 0.227}, "volume_above_measured_percent": 12.8, "vCPU_hours": 0.1, "longest_run": "Our DFT code, BLYP relaxation (8 atoms, 432 k-points, 7 steps): 35 s on 4 vCPUs (AMD EPYC)"}, {"method": "PBE", "program": "VASP 6.6.1", "notes": ["Its formation energy is from fcc Pd (space group Fm-3m, ferromagnetic in PBE, unlike the real metal) and α-Ga (space group Cmce)."], "values": {"formation energy": -0.647}, "minus_measured": {"formation energy": 0.095}, "volume_above_measured_percent": 4.0}, {"method": "PBE", "program": "our DFT code", "values": {"formation energy": -0.648}, "minus_measured": {"formation energy": 0.094}, "volume_above_measured_percent": 4.0, "vCPU_hours": 0.088, "longest_run": "Our DFT code, PBE relaxation (8 atoms, 432 k-points, 6 steps): 36 s on 4 vCPUs (AMD EPYC)"}, {"method": "PBEsol", "program": "our DFT code", "values": {"formation energy": -0.7}, "minus_measured": {"formation energy": 0.042}, "volume_above_measured_percent": -1.0, "vCPU_hours": 0.087, "longest_run": "Our DFT code, PBEsol relaxation (8 atoms, 432 k-points, 6 steps): 33 s on 4 vCPUs (AMD EPYC)"}, {"method": "PBEsol", "program": "VASP 6.6.1", "values": {"formation energy": -0.699}, "minus_measured": {"formation energy": 0.043}, "volume_above_measured_percent": -1.0, "notes_on_the_results": {"notes": ["Its formation energy is from fcc Pd (space group Fm-3m, ferromagnetic in PBEsol, unlike the real metal) and α-Ga (space group Cmce)."]}}, {"method": "revPBE", "program": "our DFT code", "values": {"formation energy": -0.634}, "minus_measured": {"formation energy": 0.108}, "volume_above_measured_percent": 6.0, "vCPU_hours": 0.11, "longest_run": "Our DFT code, revPBE relaxation (8 atoms, 432 k-points, 6 steps): 44 s on 4 vCPUs (AMD EPYC)", "notes_on_the_results": {"notes": ["Its formation energy is from fcc Pd (space group Fm-3m, ferromagnetic in revPBE, unlike the real metal) and α-Ga (space group Cmce)."]}}, {"method": "RPBE", "program": "our DFT code", "notes": ["Its formation energy is from fcc Pd (space group Fm-3m, ferromagnetic in RPBE, unlike the real metal) and α-Ga (space group Cmce)."], "values": {"formation energy": -0.628}, "minus_measured": {"formation energy": 0.114}, "volume_above_measured_percent": 6.8, "vCPU_hours": 0.12, "longest_run": "Our DFT code, RPBE relaxation (8 atoms, 432 k-points, 6 steps): 44 s on 4 vCPUs (AMD EPYC)"}], "GGAs with dispersion forces": [{"method": "BEEF-vdW", "program": "VASP 6.6.1", "values": {"formation energy": -0.606}, "minus_measured": {"formation energy": 0.136}, "volume_above_measured_percent": 6.8, "notes_on_the_results": {"notes": ["Its formation energy is from fcc Pd (space group Fm-3m, ferromagnetic in BEEF-vdW, unlike the real metal) and α-Ga (space group Cmce)."]}}, {"method": "optB86b-vdW", "program": "VASP 6.6.1", "values": {"formation energy": -0.647}, "minus_measured": {"formation energy": 0.095}, "volume_above_measured_percent": 1.6, "notes_on_the_results": {"notes": ["Its formation energy is from fcc Pd (space group Fm-3m, ferromagnetic in optB86b-vdW, unlike the real metal) and α-Ga (space group Cmce)."]}}, {"method": "optB88-vdW", "program": "VASP 6.6.1", "values": {"formation energy": -0.6}, "minus_measured": {"formation energy": 0.142}, "volume_above_measured_percent": 4.4, "notes_on_the_results": {"notes": ["Its formation energy is from fcc Pd (space group Fm-3m, ferromagnetic in optB88-vdW, unlike the real metal) and α-Ga (space group Cmce)."]}}, {"method": "PBE+D3", "program": "our DFT code", "values": {"formation energy": -0.687}, "minus_measured": {"formation energy": 0.055}, "volume_above_measured_percent": -0.2, "vCPU_hours": 0.096, "longest_run": "Our DFT code, PBE+D3 relaxation (8 atoms, 432 k-points, 5 steps): 23 s on 4 vCPUs (AMD EPYC)"}, {"method": "rev-vdW-DF2", "program": "VASP 6.6.1", "values": {"formation energy": -0.636}, "minus_measured": {"formation energy": 0.106}, "volume_above_measured_percent": 2.2, "notes_on_the_results": {"notes": ["Its formation energy is from fcc Pd (space group Fm-3m, ferromagnetic in rev-vdW-DF2, unlike the real metal) and α-Ga (space group Cmce)."]}}, {"method": "revPBE+D3", "program": "our DFT code", "values": {"formation energy": -0.709}, "minus_measured": {"formation energy": 0.033}, "volume_above_measured_percent": -2.0, "vCPU_hours": 0.17, "longest_run": "Our DFT code, revPBE+D3 relaxation (8 atoms, 432 k-points, 7 steps): 93 s on 4 vCPUs (Intel Xeon)"}, {"method": "rVV10", "program": "VASP 6.6.1", "values": {"formation energy": -0.577}, "minus_measured": {"formation energy": 0.165}, "volume_above_measured_percent": 6.9, "notes_on_the_results": {"notes": ["Its formation energy is from fcc Pd (space group Fm-3m, ferromagnetic in rVV10, unlike the real metal) and α-Ga (space group Cmce)."]}}, {"method": "vdW-DF-cx", "program": "VASP 6.6.1", "values": {"formation energy": -0.673}, "minus_measured": {"formation energy": 0.069}, "volume_above_measured_percent": -0.1}, {"method": "vdW-DF2", "program": "VASP 6.6.1", "values": {"formation energy": -0.44}, "minus_measured": {"formation energy": 0.302}, "volume_above_measured_percent": 19.2, "notes_on_the_results": {"notes": ["Its formation energy is from fcc Pd (space group Fm-3m, ferromagnetic in vdW-DF2, unlike the real metal) and α-Ga (space group Cmce)."]}}, {"method": "vdW-DF3-opt2", "program": "VASP 6.6.1", "values": {"formation energy": -0.639}, "minus_measured": {"formation energy": 0.103}, "volume_above_measured_percent": 1.8, "notes_on_the_results": {"notes": ["Its formation energy is from fcc Pd (space group Fm-3m, ferromagnetic in vdW-DF3-opt2, unlike the real metal) and α-Ga (space group Cmce)."]}}, {"method": "BEEF-vdW, with its ensemble's spread", "program": "VASP 6.6.1", "relaxed_again_from": "r²SCAN", "uncertainty_of_the_calculation": {"formation energy": 0.11}, "values": {"formation energy": -0.606}, "minus_measured": {"formation energy": 0.136}}], "meta-GGAs": [{"method": "LAK", "program": "VASP 6.6.1", "notes": ["Its formation energy is from fcc Pd (space group Fm-3m, ferromagnetic in LAK, unlike the real metal) and α-Ga (space group Cmce)."], "values": {"formation energy": -0.548}, "minus_measured": {"formation energy": 0.194}, "volume_above_measured_percent": 6.5}, {"method": "MS2", "program": "VASP 6.6.1", "values": {"formation energy": -0.71}, "minus_measured": {"formation energy": 0.032}, "volume_above_measured_percent": -1.0, "notes_on_the_results": {"notes": ["Its formation energy is from fcc Pd (space group Fm-3m, ferromagnetic in MS2, unlike the real metal) and α-Ga (space group Cmce)."]}}, {"method": "OFR2", "program": "VASP 6.6.1", "notes": ["In our tests this functional took one or more elements, which it isn't run on, to energies that seem too low by over 0.1 eV per atom. A compound could do the same."], "values": {"formation energy": -0.647}, "minus_measured": {"formation energy": 0.095}, "volume_above_measured_percent": -0.8, "notes_on_the_results": {"notes": ["Its formation energy is from fcc Pd (space group Fm-3m, ferromagnetic in OFR2, unlike the real metal) and α-Ga (space group Cmce)."]}}, {"method": "revTPSS", "program": "VASP 6.6.1", "notes": ["In our tests this functional took one or more elements, which it isn't run on, to energies that seem too low by over 0.1 eV per atom. A compound could do the same."], "values": {"formation energy": -0.735}, "minus_measured": {"formation energy": 0.007}, "volume_above_measured_percent": -1.2, "notes_on_the_results": {"notes": ["Its formation energy is from fcc Pd (space group Fm-3m, ferromagnetic in revTPSS, unlike the real metal) and α-Ga (space group Cmce)."]}}, {"method": "r²SCAN", "program": "our DFT code", "values": {"formation energy": -0.656, "cohesive energy": 4.13}, "minus_measured": {"formation energy": 0.086, "cohesive energy": 0.02}, "volume_above_measured_percent": 0.5, "vCPU_hours": 0.3, "longest_run": "Our DFT code, r²SCAN relaxation (8 atoms, 432 k-points, 6 steps): 86 s on 4 vCPUs (Intel Xeon)", "notes_on_the_results": {"notes": ["Its formation energy is from fcc Pd (space group Fm-3m, ferromagnetic in r²SCAN, unlike the real metal; the moments lower it by about 10 meV per atom) and α-Ga (space group Cmce)."]}}, {"method": "r²SCAN", "program": "VASP 6.6.1", "values": {"formation energy": -0.654, "cohesive energy": 4.12}, "minus_measured": {"formation energy": 0.088, "cohesive energy": 0.01}, "volume_above_measured_percent": 0.7, "notes_on_the_results": {"notes": ["Its formation energy is from fcc Pd (space group Fm-3m, ferromagnetic in r²SCAN, unlike the real metal; the moments lower it by about 10 meV per atom) and α-Ga (space group Cmce)."]}}, {"method": "r²SCAN", "program": "ABINIT 10.8.3", "values": {"formation energy": -0.645}, "minus_measured": {"formation energy": 0.097}, "volume_above_measured_percent": 1.1, "notes_on_the_results": {"notes": ["Its formation energy is from fcc Pd (space group Fm-3m, ferromagnetic in r²SCAN, unlike the real metal; the moments lower it by about 10 meV per atom) and α-Ga (space group Cmce)."]}}, {"method": "r²SCAN+D3", "program": "our DFT code", "values": {"formation energy": -0.676}, "minus_measured": {"formation energy": 0.066}, "volume_above_measured_percent": -1.3, "vCPU_hours": 0.15, "longest_run": "Our DFT code, r²SCAN+D3 relaxation (8 atoms, 432 k-points, 6 steps): 42 s on 4 vCPUs (AMD EPYC)", "notes_on_the_results": {"notes": ["Its formation energy is from fcc Pd (space group Fm-3m, ferromagnetic in r²SCAN+D3, unlike the real metal; the moments lower it by about 10 meV per atom) and α-Ga (space group Cmce)."]}}, {"method": "r²SCAN+D4", "program": "our DFT code", "values": {"formation energy": -0.676}, "minus_measured": {"formation energy": 0.066}, "volume_above_measured_percent": -0.6, "vCPU_hours": 0.16, "longest_run": "Our DFT code, r²SCAN+D4 relaxation (8 atoms, 432 k-points, 6 steps): 61 s on 4 vCPUs (AMD EPYC)", "notes_on_the_results": {"notes": ["Its formation energy is from fcc Pd (space group Fm-3m, ferromagnetic in r²SCAN+D4, unlike the real metal; the moments lower it by about 10 meV per atom) and α-Ga (space group Cmce)."]}}, {"method": "r²SCAN+rVV10", "program": "our DFT code", "values": {"formation energy": -0.671, "cohesive energy": 4.41}, "minus_measured": {"formation energy": 0.071, "cohesive energy": 0.3}, "volume_above_measured_percent": -0.8, "vCPU_hours": 0.22, "longest_run": "Our DFT code, r²SCAN+rVV10 single point (8 atoms, 250 k-points, spin-polarised, light settings): 70 s on 4 vCPUs (Intel Xeon)", "notes_on_the_results": {"notes": ["Its formation energy is from fcc Pd (space group Fm-3m, ferromagnetic in r²SCAN+rVV10, unlike the real metal; the moments lower it by about 10 meV per atom) and α-Ga (space group Cmce)."]}}, {"method": "r²SCAN-L", "program": "VASP 6.6.1", "notes": ["In our tests this functional took one or more elements, which it isn't run on, to energies that seem too low by over 0.1 eV per atom. A compound could do the same."], "values": {"formation energy": -0.594}, "minus_measured": {"formation energy": 0.148}, "volume_above_measured_percent": 3.2, "notes_on_the_results": {"notes": ["Its formation energy is from fcc Pd (space group Fm-3m, ferromagnetic in r²SCAN-L, unlike the real metal) and α-Ga (space group Cmce)."]}}, {"method": "SCAN", "program": "VASP 6.6.1", "notes": ["Its formation energy is from fcc Pd (space group Fm-3m, ferromagnetic in SCAN, unlike the real metal) and α-Ga (space group Cmce)."], "values": {"formation energy": -0.667}, "minus_measured": {"formation energy": 0.075}, "volume_above_measured_percent": -0.9}], "hybrid functionals": [{"method": "B3LYP", "program": "our DFT code", "values": {"formation energy": -0.674}, "minus_measured": {"formation energy": 0.068}, "volume_above_measured_percent": 7.7, "vCPU_hours": 2.1, "longest_run": "Our DFT code, B3LYP relaxation (8 atoms, 5×5×5 k-mesh, 9 steps): 4.1 min on 16 vCPUs (Intel Xeon)", "notes_on_the_results": {"notes": ["Its formation energy is from fcc Pd (space group Fm-3m, ferromagnetic in the lowest state that our search found in B3LYP, unlike the real metal) and α-Ga (space group Cmce)."]}}, {"method": "HSE06", "program": "our DFT code", "values": {"formation energy": -0.806}, "minus_measured": {"formation energy": -0.064}, "volume_above_measured_percent": 0.9, "vCPU_hours": 1.0, "longest_run": "Our DFT code, r²SCAN relaxation (8 atoms, 432 k-points, 6 steps): 86 s on 4 vCPUs (Intel Xeon)", "notes_on_the_results": {"notes": ["Its formation energy is from fcc Pd (space group Fm-3m, ferromagnetic in the lowest state that our search found in HSE06, unlike the real metal; the moments lower it by about 50 meV per atom) and α-Ga (space group Cmce)."]}}, {"method": "HSE06", "program": "VASP 6.6.1", "values": {"formation energy": -0.797}, "minus_measured": {"formation energy": -0.055}, "volume_above_measured_percent": 1.6, "notes_on_the_results": {"notes": ["Its formation energy is from fcc Pd (space group Fm-3m, ferromagnetic in the lowest state that our search found in HSE06, unlike the real metal; the moments lower it by about 50 meV per atom) and α-Ga (space group Cmce)."]}}, {"method": "HSE06+D3", "program": "our DFT code", "values": {"formation energy": -0.865}, "minus_measured": {"formation energy": -0.123}, "volume_above_measured_percent": -4.1, "vCPU_hours": 1.5, "longest_run": "Our DFT code, HSE06+D3 single point (8 atoms, 5×5×5 k-mesh, spin-polarised): 2.3 min on 16 vCPUs (AMD EPYC)", "notes_on_the_results": {"notes": ["Its formation energy is from fcc Pd (space group Fm-3m, ferromagnetic in the lowest state that our search found in HSE06+D3, unlike the real metal; the moments lower it by about 50 meV per atom) and α-Ga (space group Cmce)."]}}, {"method": "HSEsol", "program": "our DFT code", "values": {"formation energy": -0.839}, "minus_measured": {"formation energy": -0.097}, "volume_above_measured_percent": -2.2, "vCPU_hours": 1.4, "longest_run": "Our DFT code, HSEsol relaxation (8 atoms, 5×5×5 k-mesh, 5 steps): 1.7 min on 16 vCPUs (Intel Xeon)", "notes_on_the_results": {"notes": ["Its formation energy is from fcc Pd (space group Fm-3m, ferromagnetic in the lowest state that our search found in HSEsol, unlike the real metal) and α-Ga (space group Cmce)."]}}, {"method": "PBE0", "program": "our DFT code", "values": {"formation energy": -0.831}, "minus_measured": {"formation energy": -0.089}, "volume_above_measured_percent": 0.8, "vCPU_hours": 1.6, "longest_run": "Our DFT code, PBE0 single point (8 atoms, 5×5×5 k-mesh, spin-polarised): 2.0 min on 16 vCPUs (AMD EPYC)", "notes_on_the_results": {"notes": ["Its formation energy is from fcc Pd (space group Fm-3m, ferromagnetic in the lowest state that our search found in PBE0, unlike the real metal) and α-Ga (space group Cmce)."]}}, {"method": "r²SCAN0", "program": "our DFT code", "values": {"formation energy": -0.822}, "minus_measured": {"formation energy": -0.08}, "volume_above_measured_percent": -1.3, "vCPU_hours": 1.5, "longest_run": "Our DFT code, r²SCAN0 single point (8 atoms, 5×5×5 k-mesh, spin-polarised): 2.1 min on 16 vCPUs (Intel Xeon)", "notes_on_the_results": {"notes": ["Its formation energy is from fcc Pd (space group Fm-3m, ferromagnetic in the lowest state that our search found in r²SCAN0, unlike the real metal) and α-Ga (space group Cmce)."]}}, {"method": "r²SCANh", "program": "our DFT code", "values": {"formation energy": -0.725}, "minus_measured": {"formation energy": 0.017}, "volume_above_measured_percent": -0.3, "vCPU_hours": 1.4, "longest_run": "Our DFT code, r²SCANh single point (8 atoms, 5×5×5 k-mesh, spin-polarised): 2.1 min on 16 vCPUs (AMD EPYC)", "notes_on_the_results": {"notes": ["Its formation energy is from fcc Pd (space group Fm-3m, ferromagnetic in the lowest state that our search found in r²SCANh, unlike the real metal) and α-Ga (space group Cmce)."]}}], "the RPA": [{"method": "RPA", "program": "VASP 6.6.1", "structure_from": "r²SCAN", "uncertainty_of_the_calculation": {"formation energy": 0.03, "cohesive energy": 0.08}, "notes": ["The RPA's orbitals, r²SCAN's and not PBEsol's, were chosen here partly because they matched measured energies and volumes slightly better, in tests that may have included this crystal."], "values": {"formation energy": -0.72, "cohesive energy": 3.87}, "minus_measured": {"formation energy": 0.02, "cohesive energy": -0.24}}]}, "without_a_value": [{"methods": ["AFQMC on cohesion, on r²SCAN in our DFT code"], "why": "Our set-up doesn't run it: This set-up of AFQMC has no energy for a free atom of Pd."}, {"methods": ["diffusion Monte Carlo on cohesion, on r²SCAN in our DFT code"], "why": "Our set-up doesn't run it: As it's set up here, diffusion Monte Carlo takes only an insulator without moments, and this crystal isn't one."}]}